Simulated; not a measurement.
{"formula": "AlO(OH)", "space_group": "Pnma", "property": "formation and cohesive energy", "units": {"formation energy": "eV per atom", "cohesive energy": "eV per atom"}, "notes": ["A measured enthalpy of formation is usually for about 298 K, and from the elements in their standard states. It includes zero-point motion and the heat that the compound and its elements take up from 0 K, which a calculated formation energy leaves out.", "The measured volume is a single paper's, mostly at room temperature, and other papers' can differ from it by 1 or 2%.", "The starting structure is a measured one from the Crystallography Open Database, with 16 atoms in the primitive cell.", "A method without structure_from relaxed the crystal itself. Its time sums all of its runs on this crystal, with any search of magnetic orders. A method with structure_from starts from that ground state, whose runs its time leaves out, and so does one with relaxed_again_from, which then relaxes the crystal by its own method. Runs on elements and free atoms, which many crystals share, are mostly left out too. Machines differ, so like runs' times can differ severalfold. K-points are counted before symmetry."], "measured": [{"quantity": "enthalpy of formation", "value": -2.598, "conditions": "by calorimetry of its decomposition, taken here to be of the form with space group Pnma", "source": "Chen et al., Journal of Chemical Thermodynamics, 1995"}, {"quantity": "cohesive energy", "value": 5.31, "conditions": "as an enthalpy, which we made from the first enthalpy of formation above and the elements' measured enthalpies of atomisation at 298 K", "source": "for the elements, Cox et al., CODATA Key Values for Thermodynamics, 1989", "remark": "Vibrations, and the free atoms' spin–orbit coupling, usually put such a value below the cohesive energy that is calculated without them, most of all with light or with heavy elements."}], "calculated": {"the local density approximation": [{"method": "LDA", "program": "our DFT code", "notes": ["Its PAW files were made for PBE, and in tests two programs' LDA formation energies typically differed by 0.01 eV per atom, and by 0.02 in oxides."], "values": {"formation energy": -2.678}, "minus_measured": {"formation energy": -0.08}, "volume_above_measured_percent": -4.1, "vCPU_hours": 0.029, "longest_run": "Our DFT code, LDA single point (16 atoms, 80 k-points, spin-polarised): 6 s on 4 vCPUs (AMD EPYC)"}], "GGAs": [{"method": "BLYP", "program": "our DFT code", "values": {"formation energy": -2.366}, "minus_measured": {"formation energy": 0.232}, "volume_above_measured_percent": 5.8, "vCPU_hours": 0.032, "longest_run": "Our DFT code, BLYP single point (16 atoms, 80 k-points, spin-polarised): 7 s on 4 vCPUs (AMD EPYC)"}, {"method": "PBE", "program": "our DFT code", "values": {"formation energy": -2.271}, "minus_measured": {"formation energy": 0.327}, "volume_above_measured_percent": 2.9, "vCPU_hours": 0.029, "longest_run": "Our DFT code, PBE relaxation (16 atoms, 80 k-points, 8 steps): 6 s on 4 vCPUs (AMD EPYC)"}, {"method": "PBEsol", "program": "our DFT code", "values": {"formation energy": -2.391}, "minus_measured": {"formation energy": 0.207}, "volume_above_measured_percent": -0.7, "vCPU_hours": 0.03, "longest_run": "Our DFT code, PBEsol single point with band energies (16 atoms, 80 k-points, bands at 118 k-points): 6 s on 4 vCPUs (AMD EPYC)"}, {"method": "revPBE", "program": "our DFT code", "values": {"formation energy": -2.106}, "minus_measured": {"formation energy": 0.492}, "volume_above_measured_percent": 5.4, "vCPU_hours": 0.03, "longest_run": "Our DFT code, revPBE relaxation (16 atoms, 80 k-points, 9 steps): 7 s on 4 vCPUs (AMD EPYC)"}, {"method": "RPBE", "program": "our DFT code", "values": {"formation energy": -2.089}, "minus_measured": {"formation energy": 0.509}, "volume_above_measured_percent": 6.3, "vCPU_hours": 0.03, "longest_run": "Our DFT code, RPBE single point with band energies (16 atoms, 72 k-points, bands at 118 k-points): 7 s on 4 vCPUs (AMD EPYC)"}], "GGAs with dispersion forces": [{"method": "BEEF-vdW", "program": "VASP 6.6.1", "values": {"formation energy": -2.26}, "minus_measured": {"formation energy": 0.338}, "volume_above_measured_percent": 4.4}, {"method": "optB86b-vdW", "program": "VASP 6.6.1", "values": {"formation energy": -2.446}, "minus_measured": {"formation energy": 0.152}, "volume_above_measured_percent": 0.9}, {"method": "optB88-vdW", "program": "VASP 6.6.1", "values": {"formation energy": -2.514}, "minus_measured": {"formation energy": 0.084}, "volume_above_measured_percent": 1.7}, {"method": "PBE+D3", "program": "our DFT code", "values": {"formation energy": -2.348}, "minus_measured": {"formation energy": 0.25}, "volume_above_measured_percent": 0.3, "vCPU_hours": 0.031, "longest_run": "Our DFT code, PBE+D3 single point (16 atoms, 324 k-points): 6 s on 4 vCPUs (AMD EPYC)"}, {"method": "rev-vdW-DF2", "program": "VASP 6.6.1", "values": {"formation energy": -2.437}, "minus_measured": {"formation energy": 0.161}, "volume_above_measured_percent": 1.1}, {"method": "revPBE+D3", "program": "our DFT code", "values": {"formation energy": -2.261}, "minus_measured": {"formation energy": 0.337}, "volume_above_measured_percent": 0.0, "vCPU_hours": 0.033, "longest_run": "Our DFT code, revPBE+D3 relaxation (16 atoms, 80 k-points, 8 steps): 6 s on 4 vCPUs (AMD EPYC)"}, {"method": "rVV10", "program": "VASP 6.6.1", "values": {"formation energy": -2.438}, "minus_measured": {"formation energy": 0.16}, "volume_above_measured_percent": 3.7}, {"method": "vdW-DF-cx", "program": "VASP 6.6.1", "values": {"formation energy": -2.405}, "minus_measured": {"formation energy": 0.193}, "volume_above_measured_percent": 0.3}, {"method": "vdW-DF2", "program": "VASP 6.6.1", "values": {"formation energy": -2.495}, "minus_measured": {"formation energy": 0.103}, "volume_above_measured_percent": 7.6}, {"method": "vdW-DF3-opt2", "program": "VASP 6.6.1", "values": {"formation energy": -2.475}, "minus_measured": {"formation energy": 0.123}, "volume_above_measured_percent": 0.6}], "meta-GGAs": [{"method": "LAK", "program": "VASP 6.6.1", "values": {"formation energy": -2.488}, "minus_measured": {"formation energy": 0.11}, "volume_above_measured_percent": 1.6}, {"method": "MS2", "program": "VASP 6.6.1", "values": {"formation energy": -2.368}, "minus_measured": {"formation energy": 0.23}, "volume_above_measured_percent": 0.4}, {"method": "revTPSS", "program": "VASP 6.6.1", "notes": ["In our tests this functional took one or more elements, which it isn't run on, to energies that seem too low by over 0.1 eV per atom. A compound could do the same."], "values": {"formation energy": -2.279}, "minus_measured": {"formation energy": 0.319}, "volume_above_measured_percent": 1.5}, {"method": "r²SCAN", "program": "our DFT code", "values": {"formation energy": -2.497, "cohesive energy": 5.4}, "minus_measured": {"formation energy": 0.101, "cohesive energy": 0.09}, "volume_above_measured_percent": -0.2, "vCPU_hours": 0.07, "longest_run": "Our DFT code, r²SCAN single point (16 atoms, 324 k-points): 12 s on 4 vCPUs (AMD EPYC)"}, {"method": "r²SCAN", "program": "VASP 6.6.1", "values": {"formation energy": -2.508, "cohesive energy": 5.39}, "minus_measured": {"formation energy": 0.09, "cohesive energy": 0.08}, "volume_above_measured_percent": -0.6}, {"method": "r²SCAN+D3", "program": "our DFT code", "values": {"formation energy": -2.535}, "minus_measured": {"formation energy": 0.063}, "volume_above_measured_percent": -1.4, "vCPU_hours": 0.046, "longest_run": "Our DFT code, r²SCAN+D3 single point (16 atoms, 80 k-points, spin-polarised): 8 s on 4 vCPUs (AMD EPYC)"}, {"method": "r²SCAN+D4", "program": "our DFT code", "values": {"formation energy": -2.538}, "minus_measured": {"formation energy": 0.06}, "volume_above_measured_percent": -1.2, "vCPU_hours": 0.05, "longest_run": "Our DFT code, r²SCAN+D4 single point (16 atoms, 80 k-points, spin-polarised): 8 s on 4 vCPUs (AMD EPYC)"}, {"method": "r²SCAN+rVV10", "program": "our DFT code", "values": {"formation energy": -2.55, "cohesive energy": 5.49}, "minus_measured": {"formation energy": 0.048, "cohesive energy": 0.18}, "volume_above_measured_percent": -1.0, "vCPU_hours": 0.052, "longest_run": "Our DFT code, r²SCAN+rVV10 single point (16 atoms, 80 k-points, spin-polarised): 12 s on 4 vCPUs (Intel Xeon Platinum 8488C)"}, {"method": "SCAN", "program": "VASP 6.6.1", "values": {"formation energy": -2.543}, "minus_measured": {"formation energy": 0.055}, "volume_above_measured_percent": -1.1}], "hybrid functionals": [{"method": "B3LYP", "program": "our DFT code", "values": {"formation energy": -2.511}, "minus_measured": {"formation energy": 0.087}, "volume_above_measured_percent": 2.3, "vCPU_hours": 0.18, "longest_run": "Our DFT code, B3LYP relaxation (16 atoms, 24 k-points, 7 steps): 18 s on 16 vCPUs (AMD EPYC)"}, {"method": "HSE06", "program": "our DFT code", "values": {"formation energy": -2.392}, "minus_measured": {"formation energy": 0.206}, "volume_above_measured_percent": -0.3, "vCPU_hours": 0.22, "longest_run": "Our DFT code, HSE06 relaxation (16 atoms, 24 k-points, 5 steps): 23 s on 16 vCPUs (AMD EPYC)"}, {"method": "HSE06+D3", "program": "our DFT code", "values": {"formation energy": -2.453}, "minus_measured": {"formation energy": 0.145}, "volume_above_measured_percent": -2.8, "vCPU_hours": 0.24, "longest_run": "Our DFT code, HSE06+D3 relaxation (16 atoms, 24 k-points, 8 steps): 30 s on 16 vCPUs (AMD EPYC)"}, {"method": "HSEsol", "program": "our DFT code", "values": {"formation energy": -2.497}, "minus_measured": {"formation energy": 0.101}, "volume_above_measured_percent": -2.8, "vCPU_hours": 0.5, "longest_run": "Our DFT code, HSEsol relaxation (16 atoms, 24 k-points, 7 steps): 78 s on 16 vCPUs (AMD EPYC)"}, {"method": "PBE0", "program": "our DFT code", "values": {"formation energy": -2.404}, "minus_measured": {"formation energy": 0.194}, "volume_above_measured_percent": -0.4, "vCPU_hours": 0.24, "longest_run": "Our DFT code, PBE0 relaxation (16 atoms, 24 k-points, 5 steps): 29 s on 16 vCPUs (AMD EPYC)"}, {"method": "r²SCAN0", "program": "our DFT code", "values": {"formation energy": -2.556}, "minus_measured": {"formation energy": 0.042}, "volume_above_measured_percent": -1.9, "vCPU_hours": 0.18, "longest_run": "Our DFT code, r²SCAN0 relaxation (16 atoms, 24 k-points, 7 steps): 18 s on 16 vCPUs (AMD EPYC)"}, {"method": "r²SCANh", "program": "our DFT code", "values": {"formation energy": -2.521}, "minus_measured": {"formation energy": 0.077}, "volume_above_measured_percent": -0.9, "vCPU_hours": 0.15, "longest_run": "Our DFT code, r²SCANh relaxation (16 atoms, 24 k-points, 6 steps): 13 s on 16 vCPUs (AMD EPYC)"}]}, "without_a_value": [{"methods": ["AM05 in VASP"], "why": "It ran, and gave no value of this that we count. Its report says: Elemental O couldn't be calculated in AM05, so there is no formation energy."}, {"methods": ["OFR2 in VASP"], "why": "Our set-up doesn't run it."}]}